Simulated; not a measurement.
{"formula": "Co2MnSn", "space_group": "Fm-3m", "property": "cell", "units": {"volume": "Å³ per atom", "a": "Å"}, "notes": ["The measured volume is a single paper's, mostly at room temperature, and other papers' can differ from it by 1 or 2%.", "A calculated cell leaves out zero-point and thermal expansion, unless its method names them.", "The starting structure is a measured one from the Crystallography Open Database, with 4 atoms in the primitive cell.", "Each ground state has the lowest of a few collinear magnetic orders, which needn't be the real crystal's.", "A method without structure_from relaxed the crystal itself. Its time sums all of its runs on this crystal, with any search of magnetic orders. A method with structure_from starts from that ground state, whose runs its time leaves out, and so does one with relaxed_again_from, which then relaxes the crystal by its own method. Runs on elements and free atoms, which many crystals share, are mostly left out too. Machines differ, so like runs' times can differ severalfold. K-points are counted before symmetry."], "measured": [{"quantity": "volume", "value": 13.57, "conditions": "at an unlisted temperature", "source": "Monatshefte für Chemie 107, 977, 1976; COD 1525316"}, {"quantity": "a", "value": 6.01, "conditions": "at an unlisted temperature", "source": "Monatshefte für Chemie 107, 977, 1976; COD 1525316"}], "calculated": {"learned potentials": [{"method": "MACE-MPA-0 (a learned potential that was trained on PBE), at its own relaxed structure and not DFT's", "program": "UPET 0.3.1; MACE 0.3.16; ASE 3.30", "calculation": "a look by learned potentials", "values": {"volume": 13.44}, "minus_measured": {"volume": -0.13}, "vCPU_hours": 0.18, "longest_run": "The learned potentials MACE-MPA-0, PET-MAD, PET-OMat and PET-OMATPES, relaxation in each (6 atoms): 28 s on 4 vCPUs (AMD EPYC)", "time_is_shared_with": ["PET-OMATPES", "PET-OMat"]}, {"method": "PET-OMat (a learned potential that was trained on PBE), at its own relaxed structure and not DFT's", "program": "UPET 0.3.1; MACE 0.3.16; ASE 3.30", "calculation": "a look by learned potentials", "values": {"volume": 13.42}, "minus_measured": {"volume": -0.15}, "vCPU_hours": 0.18, "longest_run": "The learned potentials MACE-MPA-0, PET-MAD, PET-OMat and PET-OMATPES, relaxation in each (6 atoms): 28 s on 4 vCPUs (AMD EPYC)", "time_is_shared_with": ["PET-OMATPES", "MACE-MPA-0"]}, {"method": "PET-OMATPES (a learned potential that was trained on r²SCAN), at its own relaxed structure and not DFT's", "program": "UPET 0.3.1; MACE 0.3.16; ASE 3.30", "calculation": "a look by learned potentials", "values": {"volume": 13.21}, "minus_measured": {"volume": -0.36}, "vCPU_hours": 0.18, "longest_run": "The learned potentials MACE-MPA-0, PET-MAD, PET-OMat and PET-OMATPES, relaxation in each (6 atoms): 28 s on 4 vCPUs (AMD EPYC)", "time_is_shared_with": ["PET-OMat", "MACE-MPA-0"]}], "the local density approximation": [{"method": "LDA", "program": "our DFT code", "values": {"volume": 12.42, "a": 5.836}, "minus_measured": {"volume": -1.15, "a": -0.174}, "volume_above_measured_percent": -8.4, "magnetic_order": "ferromagnetic", "vCPU_hours": 1.1, "longest_run": "Our DFT code, LDA relaxation (8 atoms, 392 k-points, spin-polarised, 12 steps): 8.9 min on 4 vCPUs (Intel Xeon)"}], "GGAs": [{"method": "AM05", "program": "VASP 6.6.1", "values": {"volume": 12.79, "a": 5.893}, "minus_measured": {"volume": -0.78, "a": -0.117}, "volume_above_measured_percent": -5.7, "magnetic_order": "ferromagnetic"}, {"method": "BLYP", "program": "our DFT code", "values": {"volume": 14.07, "a": 6.083}, "minus_measured": {"volume": 0.5, "a": 0.073}, "volume_above_measured_percent": 3.7, "magnetic_order": "ferromagnetic", "vCPU_hours": 1.3, "longest_run": "Our DFT code, BLYP relaxation (8 atoms, 360 k-points, spin-polarised, 10 steps): 8.1 min on 4 vCPUs (Intel Xeon)"}, {"method": "PBE", "program": "VASP 6.6.1", "values": {"volume": 13.43, "a": 5.989}, "minus_measured": {"volume": -0.14, "a": -0.021}, "volume_above_measured_percent": -1.0, "magnetic_order": "ferromagnetic"}, {"method": "PBE", "program": "our DFT code", "values": {"volume": 13.42, "a": 5.987}, "minus_measured": {"volume": -0.15, "a": -0.023}, "volume_above_measured_percent": -1.1, "magnetic_order": "ferromagnetic", "vCPU_hours": 1.3, "longest_run": "Our DFT code, PBE relaxation (8 atoms, 392 k-points, spin-polarised, 11 steps): 8.6 min on 4 vCPUs (Intel Xeon)"}, {"method": "PBEsol", "program": "our DFT code", "values": {"volume": 12.84, "a": 5.9}, "minus_measured": {"volume": -0.73, "a": -0.11}, "volume_above_measured_percent": -5.4, "magnetic_order": "ferromagnetic", "vCPU_hours": 1.5, "longest_run": "Our DFT code, PBEsol relaxation (8 atoms, 392 k-points, spin-polarised, 10 steps): 8.0 min on 4 vCPUs (Intel Xeon)"}, {"method": "PBEsol", "program": "VASP 6.6.1", "values": {"volume": 12.84, "a": 5.9}, "minus_measured": {"volume": -0.73, "a": -0.11}, "volume_above_measured_percent": -5.4, "magnetic_order": "ferromagnetic"}, {"method": "revPBE", "program": "our DFT code", "values": {"volume": 13.68, "a": 6.027}, "minus_measured": {"volume": 0.11, "a": 0.017}, "volume_above_measured_percent": 0.8, "magnetic_order": "ferromagnetic", "vCPU_hours": 1.7, "longest_run": "Our DFT code, revPBE relaxation (8 atoms, 360 k-points, spin-polarised, 7 steps): 5.3 min on 4 vCPUs (Intel Xeon)"}, {"method": "RPBE", "program": "our DFT code", "values": {"volume": 13.79, "a": 6.042}, "minus_measured": {"volume": 0.22, "a": 0.032}, "volume_above_measured_percent": 1.6, "magnetic_order": "ferromagnetic", "vCPU_hours": 1.1, "longest_run": "Our DFT code, RPBE relaxation (8 atoms, 360 k-points, spin-polarised, 8 steps): 6.2 min on 4 vCPUs (Intel Xeon)"}], "GGAs with dispersion forces": [{"method": "BEEF-vdW", "program": "VASP 6.6.1", "values": {"volume": 13.62, "a": 6.018}, "minus_measured": {"volume": 0.05, "a": 0.008}, "volume_above_measured_percent": 0.4, "magnetic_order": "ferromagnetic"}, {"method": "optB86b-vdW", "program": "VASP 6.6.1", "values": {"volume": 13.1, "a": 5.94}, "minus_measured": {"volume": -0.47, "a": -0.07}, "volume_above_measured_percent": -3.5, "magnetic_order": "ferromagnetic"}, {"method": "optB88-vdW", "program": "VASP 6.6.1", "values": {"volume": 13.34, "a": 5.977}, "minus_measured": {"volume": -0.23, "a": -0.033}, "volume_above_measured_percent": -1.6, "magnetic_order": "ferromagnetic"}, {"method": "PBE+D3", "program": "our DFT code", "values": {"volume": 13.01, "a": 5.926}, "minus_measured": {"volume": -0.56, "a": -0.084}, "volume_above_measured_percent": -4.1, "magnetic_order": "ferromagnetic", "vCPU_hours": 2.0, "longest_run": "Our DFT code, PBE+D3 relaxation (8 atoms, 392 k-points, spin-polarised, 12 steps): 9.2 min on 4 vCPUs (Intel Xeon)"}, {"method": "rev-vdW-DF2", "program": "VASP 6.6.1", "values": {"volume": 13.15, "a": 5.947}, "minus_measured": {"volume": -0.42, "a": -0.063}, "volume_above_measured_percent": -3.1, "magnetic_order": "ferromagnetic"}, {"method": "revPBE+D3", "program": "our DFT code", "values": {"volume": 12.89, "a": 5.908}, "minus_measured": {"volume": -0.68, "a": -0.102}, "volume_above_measured_percent": -5.0, "magnetic_order": "ferromagnetic", "vCPU_hours": 2.4, "longest_run": "Our DFT code, revPBE+D3 relaxation (8 atoms, 392 k-points, spin-polarised, 10 steps): 8.1 min on 4 vCPUs (Intel Xeon)"}, {"method": "rVV10", "program": "VASP 6.6.1", "values": {"volume": 13.59, "a": 6.014}, "minus_measured": {"volume": 0.02, "a": 0.004}, "volume_above_measured_percent": 0.2, "magnetic_order": "ferromagnetic"}, {"method": "vdW-DF-cx", "program": "VASP 6.6.1", "values": {"volume": 12.93, "a": 5.914}, "minus_measured": {"volume": -0.64, "a": -0.096}, "volume_above_measured_percent": -4.7, "magnetic_order": "ferromagnetic"}, {"method": "vdW-DF2", "program": "VASP 6.6.1", "values": {"volume": 14.43, "a": 6.134}, "minus_measured": {"volume": 0.86, "a": 0.124}, "volume_above_measured_percent": 6.3, "magnetic_order": "ferromagnetic"}, {"method": "vdW-DF3-opt2", "program": "VASP 6.6.1", "values": {"volume": 13.09, "a": 5.939}, "minus_measured": {"volume": -0.48, "a": -0.071}, "volume_above_measured_percent": -3.5, "magnetic_order": "ferromagnetic"}], "meta-GGAs": [{"method": "LAK", "program": "VASP 6.6.1", "values": {"volume": 14.22, "a": 6.105}, "minus_measured": {"volume": 0.65, "a": 0.095}, "volume_above_measured_percent": 4.8, "magnetic_order": "ferromagnetic"}, {"method": "MS2", "program": "VASP 6.6.1", "notes": ["In our tests on magnetic metals, MS2's runs in VASP on one structure settled in states up to 0.17 eV per atom apart."], "values": {"volume": 12.93, "a": 5.914}, "minus_measured": {"volume": -0.64, "a": -0.096}, "volume_above_measured_percent": -4.7, "magnetic_order": "ferromagnetic"}, {"method": "OFR2", "program": "VASP 6.6.1", "values": {"volume": 12.91, "a": 5.912}, "minus_measured": {"volume": -0.66, "a": -0.098}, "volume_above_measured_percent": -4.8, "magnetic_order": "ferromagnetic"}, {"method": "r²SCAN", "program": "our DFT code", "values": {"volume": 13.17, "a": 5.951}, "minus_measured": {"volume": -0.4, "a": -0.059}, "volume_above_measured_percent": -2.9, "magnetic_order": "ferromagnetic", "vCPU_hours": 1.6, "longest_run": "Our DFT code, r²SCAN relaxation (16 atoms, 200 k-points, spin-polarised, 8 steps): 1.9 min on 16 vCPUs (AMD EPYC)"}, {"method": "r²SCAN", "program": "VASP 6.6.1", "values": {"volume": 13.18, "a": 5.952}, "minus_measured": {"volume": -0.39, "a": -0.058}, "volume_above_measured_percent": -2.9, "magnetic_order": "ferromagnetic"}, {"method": "r²SCAN+D3", "program": "our DFT code", "values": {"volume": 12.98, "a": 5.922}, "minus_measured": {"volume": -0.59, "a": -0.088}, "volume_above_measured_percent": -4.3, "magnetic_order": "ferromagnetic", "vCPU_hours": 0.91, "longest_run": "Our DFT code, r²SCAN+D3 relaxation (8 atoms, 392 k-points, spin-polarised, 8 steps): 89 s on 16 vCPUs (AMD EPYC)"}, {"method": "r²SCAN+D4", "program": "our DFT code", "values": {"volume": 13.05, "a": 5.933}, "minus_measured": {"volume": -0.52, "a": -0.077}, "volume_above_measured_percent": -3.8, "magnetic_order": "ferromagnetic", "vCPU_hours": 0.87, "longest_run": "Our DFT code, r²SCAN+D4 relaxation (8 atoms, 392 k-points, spin-polarised, 7 steps): 77 s on 16 vCPUs (AMD EPYC)"}, {"method": "r²SCAN+rVV10", "program": "our DFT code", "values": {"volume": 13.03, "a": 5.929}, "minus_measured": {"volume": -0.54, "a": -0.081}, "volume_above_measured_percent": -4.0, "magnetic_order": "ferromagnetic", "vCPU_hours": 0.94, "longest_run": "Our DFT code, r²SCAN+rVV10 single point (8 atoms, 432 k-points, spin-polarised, light settings): 76 s on 4 vCPUs (AMD EPYC)"}], "hybrid functionals": [{"method": "B3LYP", "program": "our DFT code", "values": {"volume": 14.99, "a": 6.213}, "minus_measured": {"volume": 1.42, "a": 0.203}, "volume_above_measured_percent": 10.5, "magnetic_order": "antiferromagnetic", "vCPU_hours": 13, "longest_run": "Our DFT code, B3LYP relaxation (8 atoms, 256 k-points, spin-polarised, 5 steps): 18 min on 16 vCPUs (AMD EPYC)"}, {"method": "HSE06", "program": "our DFT code", "values": {"volume": 14.67, "a": 6.168}, "minus_measured": {"volume": 1.1, "a": 0.158}, "volume_above_measured_percent": 8.1, "magnetic_order": "antiferromagnetic", "vCPU_hours": 8.2, "longest_run": "Our DFT code, HSE06 relaxation (8 atoms, 256 k-points, spin-polarised, 5 steps): 9.1 min on 16 vCPUs (AMD EPYC)"}, {"method": "HSE06+D3", "program": "our DFT code", "values": {"volume": 13.85, "a": 6.051}, "minus_measured": {"volume": 0.28, "a": 0.041}, "volume_above_measured_percent": 2.1, "magnetic_order": "antiferromagnetic", "vCPU_hours": 5.8, "longest_run": "Our DFT code, HSE06+D3 relaxation (8 atoms, 256 k-points, spin-polarised, 4 steps): 5.5 min on 16 vCPUs (AMD EPYC)"}, {"method": "HSEsol", "program": "our DFT code", "values": {"volume": 13.92, "a": 6.061}, "minus_measured": {"volume": 0.35, "a": 0.051}, "volume_above_measured_percent": 2.6, "magnetic_order": "antiferromagnetic", "vCPU_hours": 6.8, "longest_run": "Our DFT code, HSEsol relaxation (8 atoms, 256 k-points, spin-polarised, 4 steps): 7.3 min on 16 vCPUs (AMD EPYC)"}, {"method": "PBE0", "program": "our DFT code", "values": {"volume": 14.57, "a": 6.154}, "minus_measured": {"volume": 1.0, "a": 0.144}, "volume_above_measured_percent": 7.4, "magnetic_order": "antiferromagnetic", "vCPU_hours": 11, "longest_run": "Our DFT code, PBE0 relaxation (8 atoms, 256 k-points, spin-polarised, 5 steps): 14 min on 16 vCPUs (AMD EPYC)"}, {"method": "r²SCAN0", "program": "our DFT code", "values": {"volume": 15.11, "a": 6.229}, "minus_measured": {"volume": 1.54, "a": 0.219}, "volume_above_measured_percent": 11.3, "magnetic_order": "antiferromagnetic, undecided", "vCPU_hours": 14, "longest_run": "Our DFT code, r²SCAN0 relaxation (8 atoms, 256 k-points, spin-polarised, 7 steps): 18 min on 16 vCPUs (AMD EPYC)"}, {"method": "r²SCANh", "program": "our DFT code", "values": {"volume": 14.1, "a": 6.088}, "minus_measured": {"volume": 0.53, "a": 0.078}, "volume_above_measured_percent": 3.9, "magnetic_order": "antiferromagnetic, undecided", "vCPU_hours": 8.3, "longest_run": "Our DFT code, r²SCANh relaxation (8 atoms, 256 k-points, spin-polarised, 4 steps): 7.9 min on 16 vCPUs (AMD EPYC)"}]}, "without_a_value": [{"methods": ["PBE+U in our DFT code"], "why": "Our set-up doesn't run it: PBE+U's Hubbard U and elements' energies were fitted to oxides, and don't hold in an alloy."}, {"methods": ["SCAN in VASP"], "why": "Our set-up doesn't run it."}, {"methods": ["revTPSS in VASP"], "why": "Our set-up doesn't run it."}, {"methods": ["r²SCAN-L in VASP"], "why": "Our set-up doesn't run it."}]}